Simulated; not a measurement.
{"formula": "VSi2", "space_group": "P6_422", "property": "stiffness", "units": {"bulk modulus": "GPa", "isotropic shear modulus": "GPa", "isotropic Young's modulus": "GPa", "elastic constant C₁₁": "GPa", "elastic constant C₁₂": "GPa", "elastic constant C₁₃": "GPa", "elastic constant C₃₃": "GPa", "elastic constant C₄₄": "GPa"}, "notes": ["Crystals usually soften as they warm, so a modulus that is measured at room temperature tends to lie below the true one at 0 K.", "The starting structure is a measured one from the Crystallography Open Database, with 9 atoms in the primitive cell.", "Each ground state has the lowest of a few collinear magnetic orders, which needn't be the real crystal's.", "A method without structure_from relaxed the crystal itself. Its time sums all of its runs on this crystal, with any search of magnetic orders. A method with structure_from starts from that ground state, whose runs its time leaves out, and so does one with relaxed_again_from, which then relaxes the crystal by its own method. Runs on elements and free atoms, which many crystals share, are mostly left out too. Machines differ, so like runs' times can differ severalfold. K-points are counted before symmetry."], "caution": "Some of these results are doubtful; see the notes after them.", "measured": [{"quantity": "bulk modulus", "value": 167.2, "source": "quoted by Hou et al., Zeitschrift für Naturforschung A, 2016"}, {"quantity": "isotropic shear modulus", "value": 147.9, "source": "quoted by Hou et al., Zeitschrift für Naturforschung A, 2016"}, {"quantity": "isotropic Young's modulus", "value": 342.6, "conditions": "from the elastic constants", "source": "quoted by Hou et al., Zeitschrift für Naturforschung A, 2016"}, {"quantity": "isotropic Poisson's ratio", "value": 0.158, "conditions": "from the elastic constants", "source": "quoted by Hou et al., Zeitschrift für Naturforschung A, 2016"}, {"quantity": "elastic constant C₁₁", "value": 357.8, "source": "quoted by Hou et al., Zeitschrift für Naturforschung A, 2016"}, {"quantity": "elastic constant C₁₂", "value": 50.6, "source": "quoted by Hou et al., Zeitschrift für Naturforschung A, 2016"}, {"quantity": "elastic constant C₁₃", "value": 68.1, "source": "quoted by Hou et al., Zeitschrift für Naturforschung A, 2016"}, {"quantity": "elastic constant C₃₃", "value": 422.3, "source": "quoted by Hou et al., Zeitschrift für Naturforschung A, 2016"}, {"quantity": "elastic constant C₄₄", "value": 135.7, "source": "quoted by Hou et al., Zeitschrift für Naturforschung A, 2016"}], "calculated": {"hybrid functionals": [{"method": "B3LYP", "program": "dft", "structure_from": "B3LYP", "calculation": "small strains in a hybrid", "magnetic_order_of_its_ground_state": "ferromagnetic", "notes": ["With unscreened exchange a metal's shear constants may be further off."], "values": {"bulk modulus": 169, "isotropic shear modulus": 146, "isotropic Young's modulus": 341, "isotropic Poisson's ratio": 0.164, "elastic constant C₁₁": 346, "elastic constant C₁₂": 55.9, "elastic constant C₁₃": 81.6, "elastic constant C₃₃": 399, "elastic constant C₄₄": 148}, "minus_measured": {"bulk modulus": 2, "isotropic shear modulus": -2, "isotropic Young's modulus": -2, "isotropic Poisson's ratio": 0.006, "elastic constant C₁₁": -12, "elastic constant C₁₂": 5.3, "elastic constant C₁₃": 13.5, "elastic constant C₃₃": -23, "elastic constant C₄₄": 12}, "vCPU_hours": 23, "longest_run": "B3LYP single point for the elastic constants (9 atoms, 245 k-points, spin-polarised): 11 min on 16 vCPUs (Intel Xeon)", "notes_on_the_results": {"notes": ["The DFT code strained the relaxed crystal in B3LYP. Its largest moment is 0.29 μB. Its stresses are corrected for a coarse k-mesh by runs of r²SCAN.", "With 245 k-points on the coarse mesh in place of 144, the bulk and shear moduli are 169 and 146 GPa, and single strains' stiffnesses move by up to 4%."]}}, {"method": "HSE06", "program": "dft", "structure_from": "HSE06", "calculation": "small strains in HSE06", "magnetic_order_of_its_ground_state": "ferromagnetic", "values": {"bulk modulus": 193, "isotropic shear modulus": 168, "isotropic Young's modulus": 391, "isotropic Poisson's ratio": 0.162, "elastic constant C₁₁": 420, "elastic constant C₁₂": 63.2, "elastic constant C₁₃": 82.5, "elastic constant C₃₃": 444, "elastic constant C₄₄": 157}, "minus_measured": {"bulk modulus": 26, "isotropic shear modulus": 20, "isotropic Young's modulus": 48, "isotropic Poisson's ratio": 0.004, "elastic constant C₁₁": 62, "elastic constant C₁₂": 12.6, "elastic constant C₁₃": 14.4, "elastic constant C₃₃": 22, "elastic constant C₄₄": 21}, "vCPU_hours": 26, "longest_run": "HSE06 single point for the elastic constants (9 atoms, 245 k-points, spin-polarised): 11 min on 16 vCPUs (Intel Xeon)", "notes_on_the_results": {"notes": ["The DFT code strained the relaxed crystal in HSE06. Its largest moment is 0.42 μB. Its stresses are corrected for a coarse k-mesh by runs of r²SCAN.", "With 245 k-points on the coarse mesh in place of 144, the bulk and shear moduli are 193 and 168 GPa, and single strains' stiffnesses move by up to 2%."]}}, {"method": "PBE0", "program": "dft", "structure_from": "PBE0", "calculation": "small strains in a hybrid", "magnetic_order_of_its_ground_state": "ferromagnetic", "notes": ["The DFT code strained the relaxed crystal in PBE0. Its largest moment is 0.25 μB. Its stresses are corrected for a coarse k-mesh by runs of r²SCAN.", "With unscreened exchange a metal's shear constants may be further off."], "values": {"bulk modulus": 200, "isotropic shear modulus": 173, "isotropic Young's modulus": 402, "isotropic Poisson's ratio": 0.164, "elastic constant C₁₁": 427, "elastic constant C₁₂": 66.4, "elastic constant C₁₃": 86.3, "elastic constant C₃₃": 469, "elastic constant C₄₄": 162}, "minus_measured": {"bulk modulus": 33, "isotropic shear modulus": 25, "isotropic Young's modulus": 59, "isotropic Poisson's ratio": 0.006, "elastic constant C₁₁": 69, "elastic constant C₁₂": 15.8, "elastic constant C₁₃": 18.2, "elastic constant C₃₃": 47, "elastic constant C₄₄": 26}, "vCPU_hours": 24, "longest_run": "PBE0 single point for the elastic constants (9 atoms, 245 k-points, spin-polarised): 12 min on 16 vCPUs (AMD EPYC)", "notes_on_the_results": {"notes": ["With 245 k-points on the coarse mesh in place of 144, the bulk and shear moduli are 200 and 171 GPa, and single strains' stiffnesses move by up to 4%."]}}, {"method": "r²SCAN0", "program": "dft", "structure_from": "r²SCAN0", "calculation": "small strains in a hybrid", "magnetic_order_of_its_ground_state": "ferromagnetic", "notes": ["With unscreened exchange a metal's shear constants may be further off."], "values": {"bulk modulus": 207, "isotropic shear modulus": 185, "isotropic Young's modulus": 428, "isotropic Poisson's ratio": 0.155, "elastic constant C₁₁": 456, "elastic constant C₁₂": 65.3, "elastic constant C₁₃": 79.8, "elastic constant C₃₃": 501, "elastic constant C₄₄": 169}, "minus_measured": {"bulk modulus": 40, "isotropic shear modulus": 37, "isotropic Young's modulus": 85, "isotropic Poisson's ratio": -0.003, "elastic constant C₁₁": 98, "elastic constant C₁₂": 14.7, "elastic constant C₁₃": 11.7, "elastic constant C₃₃": 79, "elastic constant C₄₄": 33}, "vCPU_hours": 35, "longest_run": "r²SCAN0 single point for the elastic constants (9 atoms, 245 k-points, spin-polarised): 16 min on 16 vCPUs (Intel Xeon)", "notes_on_the_results": {"notes": ["The DFT code strained the relaxed crystal in r²SCAN0. Its largest moment is 0.32 μB. Its stresses are corrected for a coarse k-mesh by runs of r²SCAN.", "With 245 k-points on the coarse mesh in place of 144, the bulk and shear moduli are 194 and 178 GPa, and single strains' stiffnesses move by up to 10%."]}}]}, "without_a_value": [{"methods": ["small strains in a hybrid, on HSEsol", "small strains in a hybrid, on r²SCANh", "small strains in HSE06, on HSE06+D3"], "why": "It gave no result. The electrons did not reach self-consistency."}], "notes_on_the_results": {"notes_on_several_methods": [{"methods": "all", "note": "r²SCAN has next to no gap there, so that correction is rough."}]}}